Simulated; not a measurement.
{"formula": "TiSi2", "space_group": "Fddd", "property": "formation and cohesive energy", "units": {"formation energy": "eV per atom", "cohesive energy": "eV per atom"}, "notes": ["A measured enthalpy of formation is usually for about 298 K, and from the elements in their standard states. It includes zero-point motion and the heat that the compound and its elements take up from 0 K, which a calculated formation energy leaves out.", "The measured volume is a single paper's, mostly at room temperature, and other papers' can differ from it by 1 or 2%.", "The starting structure is a measured one from the Crystallography Open Database, with 6 atoms in the primitive cell.", "A method without structure_from relaxed the crystal itself. Its time sums all of its runs on this crystal, with any search of magnetic orders. A method with structure_from starts from that ground state, whose runs its time leaves out, and so does one with relaxed_again_from, which then relaxes the crystal by its own method. Runs on elements and free atoms, which many crystals share, are mostly left out too. Machines differ, so like runs' times can differ severalfold. K-points are counted before symmetry."], "measured": [{"quantity": "enthalpy of formation", "value": -0.59, "conditions": "give or take 0.029, by high-temperature calorimetry, taken here to be of the form with space group Fddd", "source": "Topor and Kleppa, Metallurgical Transactions A, 1986"}, {"quantity": "cohesive energy", "value": 5.33, "conditions": "as an enthalpy, which we made from the first enthalpy of formation above and the elements' measured enthalpies of atomisation at 298 K", "source": "for the elements, Cox et al., CODATA Key Values for Thermodynamics, 1989", "remark": "Vibrations, and the free atoms' spin–orbit coupling, usually put such a value below the cohesive energy that is calculated without them, most of all with light or with heavy elements."}], "calculated": {"learned potentials": [{"method": "MACE-MPA-0 (a learned potential that was trained on PBE), at its own relaxed structure and not DFT's", "program": "UPET 0.3.1; MACE 0.3.16; ASE 3.30", "values": {"formation energy": -0.56}, "minus_measured": {"formation energy": 0.03}, "vCPU_hours": 0.19, "longest_run": "The learned potentials MACE-MPA-0, PET-MAD, PET-OMat and PET-OMATPES, relaxation in each (2 atoms): 41 s on 4 vCPUs (AMD EPYC)", "time_is_shared_with": ["PET-MAD", "PET-OMATPES", "PET-OMat"]}, {"method": "PET-MAD (a learned potential that was trained on r²SCAN), at its own relaxed structure and not DFT's", "program": "UPET 0.3.1; MACE 0.3.16; ASE 3.30", "values": {"formation energy": -0.526}, "minus_measured": {"formation energy": 0.064}, "vCPU_hours": 0.19, "longest_run": "The learned potentials MACE-MPA-0, PET-MAD, PET-OMat and PET-OMATPES, relaxation in each (2 atoms): 41 s on 4 vCPUs (AMD EPYC)", "time_is_shared_with": ["PET-OMATPES", "PET-OMat", "MACE-MPA-0"]}, {"method": "PET-OMat (a learned potential that was trained on PBE), at its own relaxed structure and not DFT's", "program": "UPET 0.3.1; MACE 0.3.16; ASE 3.30", "values": {"formation energy": -0.552}, "minus_measured": {"formation energy": 0.038}, "vCPU_hours": 0.19, "longest_run": "The learned potentials MACE-MPA-0, PET-MAD, PET-OMat and PET-OMATPES, relaxation in each (2 atoms): 41 s on 4 vCPUs (AMD EPYC)", "time_is_shared_with": ["PET-MAD", "PET-OMATPES", "MACE-MPA-0"]}, {"method": "PET-OMATPES (a learned potential that was trained on r²SCAN), at its own relaxed structure and not DFT's", "program": "UPET 0.3.1; MACE 0.3.16; ASE 3.30", "values": {"formation energy": -0.505}, "minus_measured": {"formation energy": 0.085}, "vCPU_hours": 0.19, "longest_run": "The learned potentials MACE-MPA-0, PET-MAD, PET-OMat and PET-OMATPES, relaxation in each (2 atoms): 41 s on 4 vCPUs (AMD EPYC)", "time_is_shared_with": ["PET-MAD", "PET-OMat", "MACE-MPA-0"]}], "the local density approximation": [{"method": "LDA", "program": "our DFT code", "notes": ["Its PAW files were made for PBE, and in tests two programs' LDA formation energies typically differed by 0.01 eV per atom, and by 0.02 in oxides."], "values": {"formation energy": -0.662}, "minus_measured": {"formation energy": -0.072}, "volume_above_measured_percent": -4.6, "vCPU_hours": 0.089, "longest_run": "Our DFT code, LDA relaxation (6 atoms, 8×8×8 k-mesh, 7 steps): 26 s on 4 vCPUs (Intel Xeon)"}], "GGAs": [{"method": "AM05", "program": "VASP 6.6.1", "values": {"formation energy": -0.712}, "minus_measured": {"formation energy": -0.122}, "volume_above_measured_percent": -3.2}, {"method": "BLYP", "program": "our DFT code", "values": {"formation energy": -0.236}, "minus_measured": {"formation energy": 0.354}, "volume_above_measured_percent": 5.9, "vCPU_hours": 0.22, "longest_run": "Our DFT code, BLYP relaxation (6 atoms, 8×8×8 k-mesh, 8 steps): 31 s on 4 vCPUs (Intel Xeon)"}, {"method": "PBE", "program": "VASP 6.6.1", "values": {"formation energy": -0.558}, "minus_measured": {"formation energy": 0.032}, "volume_above_measured_percent": 0.2}, {"method": "PBE", "program": "our DFT code", "values": {"formation energy": -0.558}, "minus_measured": {"formation energy": 0.032}, "volume_above_measured_percent": 0.2, "vCPU_hours": 0.11, "longest_run": "Our DFT code, PBE relaxation (6 atoms, 8×8×8 k-mesh, 7 steps): 24 s on 4 vCPUs (Intel Xeon)"}, {"method": "PBEsol", "program": "our DFT code", "values": {"formation energy": -0.667}, "minus_measured": {"formation energy": -0.077}, "volume_above_measured_percent": -2.5, "vCPU_hours": 0.11, "longest_run": "Our DFT code, PBEsol relaxation (6 atoms, 8×8×8 k-mesh, 6 steps): 24 s on 4 vCPUs (Intel Xeon)"}, {"method": "PBEsol", "program": "VASP 6.6.1", "values": {"formation energy": -0.667}, "minus_measured": {"formation energy": -0.077}, "volume_above_measured_percent": -2.5}, {"method": "revPBE", "program": "our DFT code", "values": {"formation energy": -0.529}, "minus_measured": {"formation energy": 0.061}, "volume_above_measured_percent": 1.6, "vCPU_hours": 0.089, "longest_run": "Our DFT code, revPBE relaxation (6 atoms, 8×8×8 k-mesh, 7 steps): 28 s on 4 vCPUs (Intel Xeon)"}, {"method": "RPBE", "program": "our DFT code", "values": {"formation energy": -0.517}, "minus_measured": {"formation energy": 0.073}, "volume_above_measured_percent": 2.1, "vCPU_hours": 0.09, "longest_run": "Our DFT code, RPBE relaxation (6 atoms, 8×8×8 k-mesh, 7 steps): 28 s on 4 vCPUs (Intel Xeon)"}], "GGAs with dispersion forces": [{"method": "BEEF-vdW", "program": "VASP 6.6.1", "values": {"formation energy": -0.531}, "minus_measured": {"formation energy": 0.059}, "volume_above_measured_percent": -0.7}, {"method": "optB86b-vdW", "program": "VASP 6.6.1", "values": {"formation energy": -0.559}, "minus_measured": {"formation energy": 0.031}, "volume_above_measured_percent": -0.4}, {"method": "optB88-vdW", "program": "VASP 6.6.1", "values": {"formation energy": -0.445}, "minus_measured": {"formation energy": 0.145}, "volume_above_measured_percent": 1.6}, {"method": "PBE+D3", "program": "our DFT code", "values": {"formation energy": -0.684}, "minus_measured": {"formation energy": -0.094}, "volume_above_measured_percent": -4.1, "vCPU_hours": 0.099, "longest_run": "Our DFT code, PBE+D3 relaxation (6 atoms, 8×8×8 k-mesh, 7 steps): 27 s on 4 vCPUs (Intel Xeon)"}, {"method": "rev-vdW-DF2", "program": "VASP 6.6.1", "values": {"formation energy": -0.552}, "minus_measured": {"formation energy": 0.038}, "volume_above_measured_percent": -0.3}, {"method": "revPBE+D3", "program": "our DFT code", "values": {"formation energy": -0.781}, "minus_measured": {"formation energy": -0.191}, "volume_above_measured_percent": -6.7, "vCPU_hours": 0.09, "longest_run": "Our DFT code, revPBE+D3 relaxation (6 atoms, 8×8×8 k-mesh, 7 steps): 26 s on 4 vCPUs (Intel Xeon)"}, {"method": "rVV10", "program": "VASP 6.6.1", "values": {"formation energy": -0.425}, "minus_measured": {"formation energy": 0.165}, "volume_above_measured_percent": 1.0}, {"method": "vdW-DF-cx", "program": "VASP 6.6.1", "values": {"formation energy": -0.621}, "minus_measured": {"formation energy": -0.031}, "volume_above_measured_percent": -1.3}, {"method": "vdW-DF2", "program": "VASP 6.6.1", "values": {"formation energy": -0.149}, "minus_measured": {"formation energy": 0.441}, "volume_above_measured_percent": 6.7}, {"method": "vdW-DF3-opt2", "program": "VASP 6.6.1", "values": {"formation energy": -0.563}, "minus_measured": {"formation energy": 0.027}, "volume_above_measured_percent": -0.6}, {"method": "BEEF-vdW, with its ensemble's spread", "program": "VASP 6.6.1", "relaxed_again_from": "r²SCAN", "uncertainty_of_the_calculation": {"formation energy": 0.24}, "values": {"formation energy": -0.531}, "minus_measured": {"formation energy": 0.059}}], "meta-GGAs": [{"method": "LAK", "program": "VASP 6.6.1", "values": {"formation energy": -0.417}, "minus_measured": {"formation energy": 0.173}, "volume_above_measured_percent": -0.4, "notes_on_the_results": {"notes": ["Its formation energy is from ω-Ti (space group P6/mmm, ferrimagnetic in LAK, unlike the real metal; LAK puts this form 16 meV per atom lower than hcp Ti) and Si (space group Fd-3m)."]}}, {"method": "MS2", "program": "VASP 6.6.1", "values": {"formation energy": -0.445}, "minus_measured": {"formation energy": 0.145}, "volume_above_measured_percent": -1.5}, {"method": "OFR2", "program": "VASP 6.6.1", "notes": ["In our tests this functional took one or more elements, which it isn't run on, to energies that seem too low by over 0.1 eV per atom. A compound could do the same."], "values": {"formation energy": -0.519}, "minus_measured": {"formation energy": 0.071}, "volume_above_measured_percent": -1.8}, {"method": "revTPSS", "program": "VASP 6.6.1", "notes": ["In our tests this functional took one or more elements, which it isn't run on, to energies that seem too low by over 0.1 eV per atom. A compound could do the same."], "values": {"formation energy": -0.713}, "minus_measured": {"formation energy": -0.123}, "volume_above_measured_percent": -2.7}, {"method": "r²SCAN", "program": "our DFT code", "notes": ["Its formation energy is from ω-Ti (space group P6/mmm, lower in r²SCAN than its usual form) and Si (space group Fd-3m)."], "values": {"formation energy": -0.524, "cohesive energy": 5.2}, "minus_measured": {"formation energy": 0.066, "cohesive energy": -0.13}, "volume_above_measured_percent": -1.3, "vCPU_hours": 0.11, "longest_run": "Our DFT code, r²SCAN single point (6 atoms, 360 k-points, spin-polarised, light settings): 23 s on 4 vCPUs (Intel Xeon)"}, {"method": "r²SCAN", "program": "VASP 6.6.1", "notes": ["Its formation energy is from ω-Ti (space group P6/mmm, lower in r²SCAN than its usual form) and Si (space group Fd-3m)."], "values": {"formation energy": -0.517, "cohesive energy": 5.19}, "minus_measured": {"formation energy": 0.073, "cohesive energy": -0.14}, "volume_above_measured_percent": -1.3}, {"method": "r²SCAN", "program": "ABINIT 10.8.3", "notes": ["Its formation energy is from ω-Ti (space group P6/mmm, lower in r²SCAN than its usual form) and Si (space group Fd-3m)."], "values": {"formation energy": -0.516}, "minus_measured": {"formation energy": 0.074}, "volume_above_measured_percent": -1.0}, {"method": "r²SCAN+D3", "program": "our DFT code", "values": {"formation energy": -0.585}, "minus_measured": {"formation energy": 0.005}, "volume_above_measured_percent": -3.3, "vCPU_hours": 0.13, "longest_run": "Our DFT code, r²SCAN+D3 relaxation (6 atoms, 8×8×8 k-mesh, 7 steps): 34 s on 4 vCPUs (Intel Xeon)"}, {"method": "r²SCAN+D4", "program": "our DFT code", "values": {"formation energy": -0.563}, "minus_measured": {"formation energy": 0.027}, "volume_above_measured_percent": -2.3, "vCPU_hours": 0.15, "longest_run": "Our DFT code, r²SCAN+D4 relaxation (6 atoms, 8×8×8 k-mesh, 6 steps): 27 s on 4 vCPUs (Intel Xeon)"}, {"method": "r²SCAN+rVV10", "program": "our DFT code", "values": {"formation energy": -0.555, "cohesive energy": 5.41}, "minus_measured": {"formation energy": 0.035, "cohesive energy": 0.08}, "volume_above_measured_percent": -1.8, "vCPU_hours": 0.19, "longest_run": "Our DFT code, r²SCAN+rVV10 single point (6 atoms, 360 k-points, spin-polarised, light settings): 30 s on 4 vCPUs (Intel Xeon)", "notes_on_the_results": {"notes": ["Its formation energy is from ω-Ti (space group P6/mmm, lower in r²SCAN+rVV10 than its usual form) and Si (space group Fd-3m)."]}}, {"method": "r²SCAN-L", "program": "VASP 6.6.1", "notes": ["In our tests this functional took one or more elements, which it isn't run on, to energies that seem too low by over 0.1 eV per atom. A compound could do the same."], "values": {"formation energy": -0.424}, "minus_measured": {"formation energy": 0.166}, "volume_above_measured_percent": -1.0}, {"method": "SCAN", "program": "VASP 6.6.1", "values": {"formation energy": -0.516}, "minus_measured": {"formation energy": 0.074}, "volume_above_measured_percent": -1.3, "notes_on_the_results": {"notes": ["Its formation energy is from ω-Ti (space group P6/mmm, ferrimagnetic in SCAN, unlike the real metal; SCAN puts this form 27 meV per atom lower than hcp Ti) and Si (space group Fd-3m)."]}}], "hybrid functionals": [{"method": "HSE06", "program": "our DFT code", "values": {"formation energy": -0.568}, "minus_measured": {"formation energy": 0.022}, "volume_above_measured_percent": -1.9, "vCPU_hours": 0.77, "longest_run": "Our DFT code, HSE06 single point (6 atoms, 135 k-points, spin-polarised): 50 s on 16 vCPUs (Intel Xeon)", "notes_on_the_results": {"notes": ["Its formation energy is from ω-Ti (space group P6/mmm, ferrimagnetic in the lowest state that our search found in HSE06, unlike the real metal; HSE06 puts this form 38 meV per atom lower than hcp Ti) and Si (space group Fd-3m)."]}}, {"method": "HSE06", "program": "VASP 6.6.1", "values": {"formation energy": -0.561}, "minus_measured": {"formation energy": 0.029}, "volume_above_measured_percent": -1.9, "notes_on_the_results": {"notes": ["Its formation energy is from ω-Ti (space group P6/mmm, antiferromagnetic in the lowest state that our search found in HSE06, unlike the real metal; HSE06 puts this form 54 meV per atom lower than hcp Ti) and Si (space group Fd-3m)."]}}, {"method": "HSE06+D3", "program": "our DFT code", "values": {"formation energy": -0.729}, "minus_measured": {"formation energy": -0.139}, "volume_above_measured_percent": -6.9, "vCPU_hours": 0.68, "longest_run": "Our DFT code, HSE06+D3 relaxation (6 atoms, 135 k-points, 6 steps): 53 s on 16 vCPUs (AMD EPYC)", "notes_on_the_results": {"notes": ["Its formation energy is from ω-Ti (space group P6/mmm, ferrimagnetic in the lowest state that our search found in HSE06+D3, unlike the real metal; HSE06+D3 puts this form 37 meV per atom lower than hcp Ti) and Si (space group Fd-3m)."]}}, {"method": "HSEsol", "program": "our DFT code", "values": {"formation energy": -0.64}, "minus_measured": {"formation energy": -0.05}, "volume_above_measured_percent": -3.7, "vCPU_hours": 1.1, "longest_run": "Our DFT code, HSEsol relaxation (6 atoms, 135 k-points, 7 steps): 1.7 min on 16 vCPUs (AMD EPYC)", "notes_on_the_results": {"notes": ["Its formation energy is from ω-Ti (space group P6/mmm, ferrimagnetic in the lowest state that our search found in HSEsol, unlike the real metal; HSEsol puts this form 27 meV per atom lower than hcp Ti) and Si (space group Fd-3m)."]}}, {"method": "r²SCAN0", "program": "our DFT code", "values": {"formation energy": -0.541}, "minus_measured": {"formation energy": 0.049}, "volume_above_measured_percent": -3.1, "vCPU_hours": 1.2, "longest_run": "Our DFT code, r²SCAN0 single point (6 atoms, 135 k-points, spin-polarised): 88 s on 16 vCPUs (Intel Xeon)", "notes_on_the_results": {"notes": ["Its formation energy is from ω-Ti (space group P6/mmm, ferrimagnetic in the lowest state that our search found in r²SCAN0, unlike the real metal; r²SCAN0 puts this form 99 meV per atom lower than hcp Ti) and Si (space group Fd-3m)."]}}], "the RPA": [{"method": "RPA", "program": "VASP 6.6.1", "structure_from": "r²SCAN", "qualified_as": {"formation energy": "from hcp Ti"}, "uncertainty_of_the_calculation": {"formation energy": 0.03, "cohesive energy": 0.21}, "notes": ["The RPA's orbitals, r²SCAN's and not PBEsol's, were chosen here partly because they matched measured energies and volumes slightly better, in tests that may have included this crystal."], "values": {"formation energy": -0.46, "cohesive energy": 4.97}, "minus_measured": {"formation energy": 0.13, "cohesive energy": -0.36}}]}, "without_a_value": [{"methods": ["AFQMC on cohesion, on r²SCAN in our DFT code"], "why": "Our set-up doesn't run it: As it's set up here, AFQMC walks closed shells at one k-point, so it takes only an insulator without moments, and this crystal isn't one."}, {"methods": ["diffusion Monte Carlo on cohesion, on r²SCAN in our DFT code"], "why": "Our set-up doesn't run it: As it's set up here, diffusion Monte Carlo takes only an insulator without moments, and this crystal isn't one."}]}